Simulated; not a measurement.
{"formula": "Sn", "space_group": "Fd-3m", "property": "heat capacity and entropy", "units": {"heat capacity": "J/(K·mol of atoms)", "standard entropy": "J/(K·mol of atoms)"}, "notes": ["A measured heat capacity is at constant pressure, and so tends to lie above one at constant volume. It also includes any share of the spins and of the conduction electrons.", "A measured entropy includes any share of the spins and of the conduction electrons, and what expansion adds, which a value at a fixed volume leaves out.", "The starting structure is a measured one from the Crystallography Open Database, with 2 atoms in the primitive cell.", "A method without structure_from relaxed the crystal itself. Its time sums all of its runs on this crystal, with any search of magnetic orders. A method with structure_from starts from that ground state, whose runs its time leaves out, and so does one with relaxed_again_from, which then relaxes the crystal by its own method. Runs on elements and free atoms, which many crystals share, are mostly left out too. Machines differ, so like runs' times can differ severalfold. K-points are counted before symmetry."], "measured": [{"quantity": "heat capacity", "value": 25.8, "conditions": "at 298.15 K", "source": "quoted by the CRC Handbook of Chemistry and Physics, 2000"}, {"quantity": "standard entropy", "value": 44.1, "conditions": "at 298.15 K", "source": "quoted by the CRC Handbook of Chemistry and Physics, 2000"}], "calculated": {"learned potentials": [{"method": "PET-MAD", "program": "the learned potential PET-MAD", "relaxed_again_from": "r²SCAN", "calculation": "harmonic phonons in a learned potential", "qualified_as": {"heat capacity": "harmonic, at constant volume, on a structure that the potential relaxed and DFT didn't, at 298 K", "standard entropy": "harmonic, on a structure that the potential relaxed and DFT didn't, at 298 K"}, "values": {"heat capacity": 24.1, "standard entropy": 43.0}, "minus_measured": {"heat capacity": -1.7, "standard entropy": -1.1}, "vCPU_hours": 0.038, "longest_run": "phonopy, phonon spectrum and thermal properties from given force constants (2 atoms): 2 s on 4 vCPUs (AMD EPYC)"}, {"method": "PET-MAD, quasi-harmonic to first order, at constant pressure, on a structure that the potential relaxed and DFT didn't, at 300 K", "program": "the learned potential PET-MAD", "relaxed_again_from": "r²SCAN", "calculation": "quasi-harmonic phonons in a learned potential", "values": {"heat capacity": 24.2}, "minus_measured": {"heat capacity": -1.6}, "vCPU_hours": 0.057, "longest_run": "The learned potential PET-MAD, relaxation, and quasi-harmonic phonons in supercells (2-atom unit cell): 36 s on 4 vCPUs (AMD EPYC)"}, {"method": "PET-OMAD", "program": "the learned potential PET-OMAD", "relaxed_again_from": "r²SCAN", "calculation": "harmonic phonons in a learned potential", "qualified_as": {"heat capacity": "harmonic, at constant volume, on a structure that the potential relaxed and DFT didn't, at 298 K", "standard entropy": "harmonic, on a structure that the potential relaxed and DFT didn't, at 298 K"}, "values": {"heat capacity": 24.1, "standard entropy": 44.4}, "minus_measured": {"heat capacity": -1.7, "standard entropy": 0.3}, "vCPU_hours": 0.027, "longest_run": "phonopy, phonon spectrum and thermal properties from given force constants (2 atoms): 2 s on 4 vCPUs (AMD EPYC)"}, {"method": "PET-OMAD, quasi-harmonic to first order, at constant pressure, on a structure that the potential relaxed and DFT didn't, at 300 K", "program": "the learned potential PET-OMAD", "relaxed_again_from": "r²SCAN", "calculation": "quasi-harmonic phonons in a learned potential", "values": {"heat capacity": 24.2}, "minus_measured": {"heat capacity": -1.6}, "vCPU_hours": 0.05, "longest_run": "The learned potential PET-OMAD, relaxation, and quasi-harmonic phonons in supercells (2-atom unit cell): 34 s on 4 vCPUs (AMD EPYC)"}, {"method": "PET-OMat", "program": "the learned potential PET-OMat", "relaxed_again_from": "r²SCAN", "calculation": "harmonic phonons in a learned potential", "qualified_as": {"heat capacity": "harmonic, at constant volume, on a structure that the potential relaxed and DFT didn't, at 298 K", "standard entropy": "harmonic, on a structure that the potential relaxed and DFT didn't, at 298 K"}, "values": {"heat capacity": 24.2, "standard entropy": 46.0}, "minus_measured": {"heat capacity": -1.6, "standard entropy": 1.9}, "vCPU_hours": 0.024, "longest_run": "phonopy, phonon spectrum and thermal properties from given force constants (2 atoms): 2 s on 4 vCPUs (AMD EPYC)"}, {"method": "PET-OMat, quasi-harmonic to first order, at constant pressure, on a structure that the potential relaxed and DFT didn't, at 300 K", "program": "the learned potential PET-OMat", "relaxed_again_from": "r²SCAN", "calculation": "quasi-harmonic phonons in a learned potential", "values": {"heat capacity": 24.3}, "minus_measured": {"heat capacity": -1.5}, "vCPU_hours": 0.052, "longest_run": "The learned potential PET-OMat, relaxation, and quasi-harmonic phonons in supercells (2-atom unit cell): 34 s on 4 vCPUs (AMD EPYC)"}], "GGAs": [{"method": "PBEsol, quasi-harmonic to first order, at constant pressure, with the electrons' part, if any, at 300 K, on the crystal relaxed again in that", "program": "The DFT code; the learned potential PET-OMAD; the learned potential PET-MAD; the learned potential PET-OMat", "relaxed_again_from": "r²SCAN", "calculation": "quasi-harmonic phonons", "notes": ["Learned potentials only chose its wavevectors and screened its stability."], "values": {"heat capacity": 24.3}, "minus_measured": {"heat capacity": -1.5}, "vCPU_hours": 1.3, "longest_run": "PBEsol single point (12 atoms, 72 k-points, 536 eV cutoff): 82 s on 4 vCPUs (Intel Xeon)"}], "meta-GGAs": [{"method": "r²SCAN, quasi-harmonic to first order, at constant pressure, with the electrons' part, if any, at 300 K", "program": "The DFT code; the learned potential PET-OMAD; the learned potential PET-MAD; the learned potential PET-OMat", "structure_from": "r²SCAN", "calculation": "quasi-harmonic phonons", "notes": ["Learned potentials only chose its wavevectors and screened its stability."], "values": {"heat capacity": 24.2}, "minus_measured": {"heat capacity": -1.6}, "vCPU_hours": 2.6, "longest_run": "r²SCAN single point (12 atoms, 72 k-points): 62 s on 16 vCPUs (Intel Xeon)"}]}}